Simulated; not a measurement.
{"formula": "NbSe3", "space_group": "P2_1/m", "property": "cell", "units": {"volume": "Å³ per atom", "a": "Å", "b": "Å", "c": "Å", "β": "degrees"}, "notes": ["The measured volume is a single paper's, mostly at room temperature, and other papers' can differ from it by 1 or 2%.", "A calculated cell leaves out zero-point and thermal expansion, unless its method names them.", "The starting structure is a measured one from the Crystallography Open Database, with 24 atoms in the primitive cell.", "Each ground state has the lowest of a few collinear magnetic orders, which needn't be the real crystal's.", "The measured cell has been carried to the calculated one's setting, which needn't be its paper's.", "A method without structure_from relaxed the crystal itself. Its time sums all of its runs on this crystal, with any search of magnetic orders. A method with structure_from starts from that ground state, whose runs its time leaves out, and so does one with relaxed_again_from, which then relaxes the crystal by its own method. Runs on elements and free atoms, which many crystals share, are mostly left out too. Machines differ, so like runs' times can differ severalfold. K-points are counted before symmetry."], "caution": "Some of these results are doubtful; see the notes after them.", "measured": [{"quantity": "volume", "value": 21.39, "conditions": "at 145 K", "source": "Hodeau et al., Journal of Physics C Solid State Physics, 1978; COD 1009037"}, {"quantity": "a", "value": 10.009, "conditions": "at 145 K", "source": "Hodeau et al., Journal of Physics C Solid State Physics, 1978; COD 1009037"}, {"quantity": "b", "value": 3.48, "conditions": "at 145 K", "source": "Hodeau et al., Journal of Physics C Solid State Physics, 1978; COD 1009037"}, {"quantity": "c", "value": 15.497, "conditions": "at 145 K", "source": "Hodeau et al., Journal of Physics C Solid State Physics, 1978; COD 1009037"}, {"quantity": "β", "value": 108.04, "conditions": "at 145 K", "source": "Hodeau et al., Journal of Physics C Solid State Physics, 1978; COD 1009037"}], "calculated": {"the local density approximation": [{"method": "LDA", "program": "our DFT code", "values": {"volume": 20.44, "a": 9.874, "b": 3.431, "c": 15.258, "β": 108.33}, "minus_measured": {"volume": -0.95, "a": -0.135, "b": -0.049, "c": -0.239, "β": 0.29}, "volume_above_measured_percent": -4.4, "magnetic_order": "none", "vCPU_hours": 1.2, "longest_run": "Our DFT code, LDA relaxation (24 atoms, 72 k-points, 10 steps): 80 s on 16 vCPUs (AMD EPYC)"}], "GGAs": [{"method": "AM05", "program": "VASP 6.6.1", "values": {"volume": 22.62, "a": 10.662, "b": 3.452, "c": 15.871, "β": 111.66}, "minus_measured": {"volume": 1.23, "a": 0.653, "b": -0.028, "c": 0.374, "β": 3.62}, "volume_above_measured_percent": 5.8, "magnetic_order": "none"}, {"method": "BLYP", "program": "our DFT code", "caution": "Some of these results are doubtful; see the notes after them.", "values": {"volume": 43.69}, "minus_measured": {"volume": 22.3}, "volume_above_measured_percent": 104.3, "magnetic_order": "none", "vCPU_hours": 5.5, "longest_run": "Our DFT code, BLYP relaxation (24 atoms, 54 k-points, 18 steps): 5.2 min on 16 vCPUs (AMD EPYC)"}, {"method": "PBE", "program": "our DFT code", "values": {"volume": 23.74, "a": 10.83, "b": 3.508, "c": 16.081, "β": 111.13}, "minus_measured": {"volume": 2.35, "a": 0.821, "b": 0.028, "c": 0.584, "β": 3.09}, "volume_above_measured_percent": 11.0, "magnetic_order": "none", "vCPU_hours": 1.8, "longest_run": "Our DFT code, PBE relaxation (24 atoms, 168 k-points, 6 steps): 2.4 min on 16 vCPUs (Intel Xeon)"}, {"method": "PBEsol", "program": "our DFT code", "values": {"volume": 21.21, "a": 10.071, "b": 3.453, "c": 15.473, "β": 108.94}, "minus_measured": {"volume": -0.18, "a": 0.062, "b": -0.027, "c": -0.024, "β": 0.9}, "volume_above_measured_percent": -0.8, "magnetic_order": "none", "vCPU_hours": 3.0, "longest_run": "Our DFT code, PBEsol relaxation (24 atoms, 72 k-points, 10 steps): 3.8 min on 16 vCPUs (Intel Xeon)"}, {"method": "revPBE", "program": "our DFT code", "caution": "Some of these results are doubtful; see the notes after them.", "values": {"volume": 29.44}, "minus_measured": {"volume": 8.05}, "volume_above_measured_percent": 37.7, "magnetic_order": "none", "vCPU_hours": 2.4, "longest_run": "Our DFT code, revPBE relaxation (24 atoms, 64 k-points, 14 steps): 2.4 min on 16 vCPUs (AMD EPYC)"}, {"method": "RPBE", "program": "our DFT code", "caution": "Some of these results are doubtful; see the notes after them.", "values": {"volume": 27.97, "a": 12.447, "b": 3.538, "c": 16.878, "β": 115.4}, "minus_measured": {"volume": 6.58, "a": 2.438, "b": 0.058, "c": 1.381, "β": 7.36}, "volume_above_measured_percent": 30.8, "magnetic_order": "none", "vCPU_hours": 2.8, "longest_run": "Our DFT code, RPBE relaxation (24 atoms, 144 k-points, 11 steps): 6.1 min on 16 vCPUs (Intel Xeon)"}], "GGAs with dispersion forces": [{"method": "BEEF-vdW", "program": "VASP 6.6.1", "values": {"volume": 23.35, "a": 10.519, "b": 3.52, "c": 16.044, "β": 109.4}, "minus_measured": {"volume": 1.96, "a": 0.51, "b": 0.04, "c": 0.547, "β": 1.36}, "volume_above_measured_percent": 9.2, "magnetic_order": "none"}, {"method": "optB86b-vdW", "program": "VASP 6.6.1", "values": {"volume": 21.63, "a": 10.071, "b": 3.483, "c": 15.577, "β": 108.19}, "minus_measured": {"volume": 0.24, "a": 0.062, "b": 0.003, "c": 0.08, "β": 0.15}, "volume_above_measured_percent": 1.2, "magnetic_order": "none"}, {"method": "optB88-vdW", "program": "VASP 6.6.1", "values": {"volume": 22.23, "a": 10.164, "b": 3.514, "c": 15.713, "β": 108.09}, "minus_measured": {"volume": 0.84, "a": 0.155, "b": 0.034, "c": 0.216, "β": 0.05}, "volume_above_measured_percent": 3.9, "magnetic_order": "none"}, {"method": "PBE+D3", "program": "our DFT code", "values": {"volume": 20.88, "a": 9.921, "b": 3.458, "c": 15.354, "β": 107.93}, "minus_measured": {"volume": -0.51, "a": -0.088, "b": -0.022, "c": -0.143, "β": -0.11}, "volume_above_measured_percent": -2.4, "magnetic_order": "none", "vCPU_hours": 1.8, "longest_run": "Our DFT code, PBE+D3 relaxation (24 atoms, 192 k-points, 6 steps): 2.1 min on 16 vCPUs (Intel Xeon)"}, {"method": "rev-vdW-DF2", "program": "VASP 6.6.1", "values": {"volume": 21.64, "a": 10.069, "b": 3.486, "c": 15.578, "β": 108.17}, "minus_measured": {"volume": 0.25, "a": 0.06, "b": 0.006, "c": 0.081, "β": 0.13}, "volume_above_measured_percent": 1.2, "magnetic_order": "none"}, {"method": "revPBE+D3", "program": "our DFT code", "values": {"volume": 20.13, "a": 9.745, "b": 3.43, "c": 15.143, "β": 107.37}, "minus_measured": {"volume": -1.26, "a": -0.264, "b": -0.05, "c": -0.354, "β": -0.67}, "volume_above_measured_percent": -5.9, "magnetic_order": "none", "vCPU_hours": 1.6, "longest_run": "Our DFT code, revPBE+D3 single point with band energies (24 atoms, 96 k-points, bands at 172 k-points): 90 s on 16 vCPUs (AMD EPYC)"}, {"method": "rVV10", "program": "VASP 6.6.1", "values": {"volume": 22.73, "a": 10.213, "b": 3.545, "c": 15.812, "β": 107.67}, "minus_measured": {"volume": 1.34, "a": 0.204, "b": 0.065, "c": 0.315, "β": -0.37}, "volume_above_measured_percent": 6.3, "magnetic_order": "none"}, {"method": "vdW-DF-cx", "program": "VASP 6.6.1", "values": {"volume": 21.17, "a": 9.986, "b": 3.463, "c": 15.461, "β": 108.15}, "minus_measured": {"volume": -0.22, "a": -0.023, "b": -0.017, "c": -0.036, "β": 0.11}, "volume_above_measured_percent": -1.0, "magnetic_order": "none"}, {"method": "vdW-DF2", "program": "VASP 6.6.1", "values": {"volume": 24.84, "a": 10.54, "b": 3.628, "c": 16.342, "β": 107.43}, "minus_measured": {"volume": 3.45, "a": 0.531, "b": 0.148, "c": 0.845, "β": -0.61}, "volume_above_measured_percent": 16.2, "magnetic_order": "none"}, {"method": "vdW-DF3-opt2", "program": "VASP 6.6.1", "values": {"volume": 21.47, "a": 10.031, "b": 3.479, "c": 15.531, "β": 108.09}, "minus_measured": {"volume": 0.08, "a": 0.022, "b": -0.001, "c": 0.034, "β": 0.05}, "volume_above_measured_percent": 0.4, "magnetic_order": "none"}], "meta-GGAs": [{"method": "LAK", "program": "VASP 6.6.1", "values": {"volume": 23.72, "a": 10.447, "b": 3.559, "c": 16.146, "β": 108.47}, "minus_measured": {"volume": 2.33, "a": 0.438, "b": 0.079, "c": 0.649, "β": 0.43}, "volume_above_measured_percent": 10.9, "magnetic_order": "none"}, {"method": "MS2", "program": "VASP 6.6.1", "values": {"volume": 22.27, "a": 10.352, "b": 3.483, "c": 15.798, "β": 110.25}, "minus_measured": {"volume": 0.88, "a": 0.343, "b": 0.003, "c": 0.301, "β": 2.21}, "volume_above_measured_percent": 4.1, "magnetic_order": "none"}, {"method": "OFR2", "program": "VASP 6.6.1", "values": {"volume": 21.68, "a": 10.137, "b": 3.482, "c": 15.575, "β": 108.82}, "minus_measured": {"volume": 0.29, "a": 0.128, "b": 0.002, "c": 0.078, "β": 0.78}, "volume_above_measured_percent": 1.4, "magnetic_order": "none"}, {"method": "revTPSS", "program": "VASP 6.6.1", "values": {"volume": 21.94, "a": 10.238, "b": 3.468, "c": 15.71, "β": 109.28}, "minus_measured": {"volume": 0.55, "a": 0.229, "b": -0.012, "c": 0.213, "β": 1.24}, "volume_above_measured_percent": 2.6, "magnetic_order": "none"}, {"method": "r²SCAN", "program": "our DFT code", "values": {"volume": 22.62, "a": 10.329, "b": 3.511, "c": 15.839, "β": 109.1}, "minus_measured": {"volume": 1.23, "a": 0.32, "b": 0.031, "c": 0.342, "β": 1.06}, "volume_above_measured_percent": 5.8, "magnetic_order": "none", "vCPU_hours": 3.8, "longest_run": "Our DFT code, r²SCAN single point (48 atoms, 30 k-points, spin-polarised, light settings): 3.5 min on 16 vCPUs (Intel Xeon)"}, {"method": "r²SCAN", "program": "VASP 6.6.1", "values": {"volume": 22.6, "a": 10.33, "b": 3.51, "c": 15.835, "β": 109.12}, "minus_measured": {"volume": 1.21, "a": 0.321, "b": 0.03, "c": 0.338, "β": 1.08}, "volume_above_measured_percent": 5.7, "magnetic_order": "none"}, {"method": "r²SCAN+D3", "program": "our DFT code", "values": {"volume": 21.6, "a": 10.059, "b": 3.489, "c": 15.539, "β": 108.12}, "minus_measured": {"volume": 0.21, "a": 0.05, "b": 0.009, "c": 0.042, "β": 0.08}, "volume_above_measured_percent": 1.0, "magnetic_order": "none", "vCPU_hours": 1.9, "longest_run": "Our DFT code, r²SCAN+D3 relaxation (24 atoms, 72 k-points, 9 steps): 2.1 min on 16 vCPUs (AMD EPYC)"}, {"method": "r²SCAN+D4", "program": "our DFT code", "values": {"volume": 21.96, "a": 10.15, "b": 3.498, "c": 15.646, "β": 108.44}, "minus_measured": {"volume": 0.57, "a": 0.141, "b": 0.018, "c": 0.149, "β": 0.4}, "volume_above_measured_percent": 2.7, "magnetic_order": "none", "vCPU_hours": 2.8, "longest_run": "Our DFT code, r²SCAN+D4 single point with band energies (24 atoms, 84 k-points, bands at 168 k-points): 92 s on 16 vCPUs (AMD EPYC)"}, {"method": "r²SCAN+rVV10", "program": "our DFT code", "values": {"volume": 21.75, "a": 10.087, "b": 3.495, "c": 15.586, "β": 108.17}, "minus_measured": {"volume": 0.36, "a": 0.078, "b": 0.015, "c": 0.089, "β": 0.13}, "volume_above_measured_percent": 1.7, "magnetic_order": "none", "vCPU_hours": 2.4, "longest_run": "Our DFT code, r²SCAN+rVV10 relaxation (24 atoms, 168 k-points, 7 steps): 5.0 min on 16 vCPUs (Intel Xeon)"}, {"method": "SCAN", "program": "VASP 6.6.1", "values": {"volume": 22.26, "a": 10.259, "b": 3.499, "c": 15.772, "β": 109.38}, "minus_measured": {"volume": 0.87, "a": 0.25, "b": 0.019, "c": 0.275, "β": 1.34}, "volume_above_measured_percent": 4.1, "magnetic_order": "none"}], "hybrid functionals": []}, "notes_on_the_results": {"notes_on_several_methods": [{"methods": ["BLYP", "revPBE", "RPBE", "B3LYP"], "note": "Its relaxation moved far from the starting structure, so its bonding may differ from the real crystal's."}, {"methods": ["BLYP", "revPBE", "RPBE", "B3LYP"], "note": "Its layers, chains or molecules are all but unbound in this functional, so its volume probably depends on where the relaxation stopped."}]}}